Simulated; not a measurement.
{"formula": "LaRu2", "space_group": "Fd-3m", "property": "Sommerfeld coefficient", "units": {"Sommerfeld coefficient": "mJ/(mol K²)"}, "notes": ["A measured coefficient includes the enhancement of the electrons' mass by phonons and by spin fluctuations.", "The measured volume is a single paper's, mostly at room temperature, and other papers' can differ from it by 1 or 2%.", "A value from a ground state's bands leaves out spin–orbit coupling.", "The starting structure is a measured one from the Crystallography Open Database, with 6 atoms in the primitive cell.", "Each ground state has the lowest of a few collinear magnetic orders, which needn't be the real crystal's.", "A method without structure_from relaxed the crystal itself. Its time sums all of its runs on this crystal, with any search of magnetic orders. A method with structure_from starts from that ground state, whose runs its time leaves out, and so does one with relaxed_again_from, which then relaxes the crystal by its own method. Runs on elements and free atoms, which many crystals share, are mostly left out too. Machines differ, so like runs' times can differ severalfold. K-points are counted before symmetry."], "measured": [{"quantity": "Sommerfeld coefficient", "value": 41.6, "conditions": "roughly", "source": "quoted by Coffey et al., arXiv:0910.2669, 2009"}], "calculated": {"the local density approximation": [{"method": "LDA's bands alone, averaged over about 0.1 eV", "program": "our DFT code", "values": {"Sommerfeld coefficient": 8.83}, "minus_measured": {"Sommerfeld coefficient": -32.77}, "volume_above_measured_percent": -6.4, "magnetic_order": "none", "vCPU_hours": 0.13, "longest_run": "Our DFT code, LDA single point (12 atoms, 216 k-points, spin-polarised, light settings): 12 s on 4 vCPUs (AMD EPYC)"}], "GGAs": [{"method": "AM05's bands alone, averaged over about 0.1 eV", "program": "VASP 6.6.1", "values": {"Sommerfeld coefficient": 9.31}, "minus_measured": {"Sommerfeld coefficient": -32.29}, "volume_above_measured_percent": -4.6, "magnetic_order": "none"}, {"method": "BLYP's bands alone, averaged over about 0.1 eV", "program": "our DFT code", "values": {"Sommerfeld coefficient": 9.26}, "minus_measured": {"Sommerfeld coefficient": -32.34}, "volume_above_measured_percent": 5.8, "magnetic_order": "none", "vCPU_hours": 0.21, "longest_run": "Our DFT code, BLYP single point (6 atoms, 7×7×7 k-mesh, spin-polarised, light settings): 15 s on 4 vCPUs (Intel Xeon)"}, {"method": "PBE's bands alone, averaged over about 0.1 eV", "program": "VASP 6.6.1", "values": {"Sommerfeld coefficient": 9.5}, "minus_measured": {"Sommerfeld coefficient": -32.1}, "volume_above_measured_percent": 0.0, "magnetic_order": "none"}, {"method": "PBE's bands alone, averaged over about 0.1 eV", "program": "our DFT code", "values": {"Sommerfeld coefficient": 9.18}, "minus_measured": {"Sommerfeld coefficient": -32.42}, "volume_above_measured_percent": 0.1, "magnetic_order": "none", "vCPU_hours": 0.17, "longest_run": "Our DFT code, PBE single point (12 atoms, 216 k-points, spin-polarised, light settings): 25 s on 4 vCPUs (Intel Xeon)"}, {"method": "PBEsol's bands alone, averaged over about 0.1 eV", "program": "our DFT code", "values": {"Sommerfeld coefficient": 8.99}, "minus_measured": {"Sommerfeld coefficient": -32.61}, "volume_above_measured_percent": -4.2, "magnetic_order": "none", "vCPU_hours": 0.15, "longest_run": "Our DFT code, PBEsol single point (12 atoms, 216 k-points, spin-polarised, light settings): 24 s on 4 vCPUs (Intel Xeon)"}, {"method": "PBEsol's bands alone, averaged over about 0.1 eV", "program": "VASP 6.6.1", "values": {"Sommerfeld coefficient": 9.31}, "minus_measured": {"Sommerfeld coefficient": -32.29}, "volume_above_measured_percent": -4.2, "magnetic_order": "none"}, {"method": "revPBE's bands alone, averaged over about 0.1 eV", "program": "our DFT code", "values": {"Sommerfeld coefficient": 9.29}, "minus_measured": {"Sommerfeld coefficient": -32.31}, "volume_above_measured_percent": 1.6, "magnetic_order": "none", "vCPU_hours": 0.16, "longest_run": "Our DFT code, revPBE single point (12 atoms, 216 k-points, spin-polarised, light settings): 28 s on 4 vCPUs (Intel Xeon)"}, {"method": "RPBE's bands alone, averaged over about 0.1 eV", "program": "our DFT code", "values": {"Sommerfeld coefficient": 9.33}, "minus_measured": {"Sommerfeld coefficient": -32.27}, "volume_above_measured_percent": 2.2, "magnetic_order": "none", "vCPU_hours": 0.23, "longest_run": "Our DFT code, RPBE single point (12 atoms, 216 k-points, spin-polarised, light settings): 26 s on 4 vCPUs (Intel Xeon)"}], "GGAs with dispersion forces": [{"method": "BEEF-vdW's bands alone, averaged over about 0.1 eV", "program": "VASP 6.6.1", "values": {"Sommerfeld coefficient": 9.25}, "minus_measured": {"Sommerfeld coefficient": -32.35}, "volume_above_measured_percent": 1.5, "magnetic_order": "none"}, {"method": "optB86b-vdW's bands alone, averaged over about 0.1 eV", "program": "VASP 6.6.1", "values": {"Sommerfeld coefficient": 9.19}, "minus_measured": {"Sommerfeld coefficient": -32.41}, "volume_above_measured_percent": -2.1, "magnetic_order": "none"}, {"method": "optB88-vdW's bands alone, averaged over about 0.1 eV", "program": "VASP 6.6.1", "values": {"Sommerfeld coefficient": 9.18}, "minus_measured": {"Sommerfeld coefficient": -32.42}, "volume_above_measured_percent": 0.0, "magnetic_order": "none"}, {"method": "PBE+D3's bands alone, averaged over about 0.1 eV", "program": "our DFT code", "values": {"Sommerfeld coefficient": 8.87}, "minus_measured": {"Sommerfeld coefficient": -32.73}, "volume_above_measured_percent": -3.2, "magnetic_order": "none", "vCPU_hours": 0.21, "longest_run": "Our DFT code, PBE+D3 single point (12 atoms, 256 k-points, spin-polarised, light settings): 27 s on 4 vCPUs (Intel Xeon)"}, {"method": "rev-vdW-DF2's bands alone, averaged over about 0.1 eV", "program": "VASP 6.6.1", "values": {"Sommerfeld coefficient": 9.21}, "minus_measured": {"Sommerfeld coefficient": -32.39}, "volume_above_measured_percent": -1.8, "magnetic_order": "none"}, {"method": "revPBE+D3's bands alone, averaged over about 0.1 eV", "program": "our DFT code", "values": {"Sommerfeld coefficient": 8.7}, "minus_measured": {"Sommerfeld coefficient": -32.9}, "volume_above_measured_percent": -4.4, "magnetic_order": "none", "vCPU_hours": 0.14, "longest_run": "Our DFT code, revPBE+D3 single point (12 atoms, 256 k-points, spin-polarised, light settings): 13 s on 4 vCPUs (AMD EPYC)"}, {"method": "rVV10's bands alone, averaged over about 0.1 eV", "program": "VASP 6.6.1", "values": {"Sommerfeld coefficient": 9.59}, "minus_measured": {"Sommerfeld coefficient": -32.01}, "volume_above_measured_percent": 3.2, "magnetic_order": "none"}, {"method": "vdW-DF-cx's bands alone, averaged over about 0.1 eV", "program": "VASP 6.6.1", "values": {"Sommerfeld coefficient": 9.13}, "minus_measured": {"Sommerfeld coefficient": -32.47}, "volume_above_measured_percent": -3.7, "magnetic_order": "none"}, {"method": "vdW-DF2's bands alone, averaged over about 0.1 eV", "program": "VASP 6.6.1", "values": {"Sommerfeld coefficient": 9.61}, "minus_measured": {"Sommerfeld coefficient": -31.99}, "volume_above_measured_percent": 9.4, "magnetic_order": "none"}, {"method": "vdW-DF3-opt2's bands alone, averaged over about 0.1 eV", "program": "VASP 6.6.1", "values": {"Sommerfeld coefficient": 9.19}, "minus_measured": {"Sommerfeld coefficient": -32.41}, "volume_above_measured_percent": -2.2, "magnetic_order": "none"}], "meta-GGAs": [{"method": "LAK's bands alone, averaged over about 0.1 eV", "program": "VASP 6.6.1", "qualified_as": {"Sommerfeld coefficient": "in its own ferromagnetic order"}, "values": {"Sommerfeld coefficient": 5.49}, "minus_measured": {"Sommerfeld coefficient": -36.11}, "volume_above_measured_percent": 7.9, "magnetic_order": "ferromagnetic"}, {"method": "MS2's bands alone, averaged over about 0.1 eV", "program": "VASP 6.6.1", "qualified_as": {"Sommerfeld coefficient": "in its own ferromagnetic order"}, "values": {"Sommerfeld coefficient": 6.33}, "minus_measured": {"Sommerfeld coefficient": -35.27}, "volume_above_measured_percent": -3.3, "magnetic_order": "ferromagnetic, undecided"}, {"method": "revTPSS's bands alone, averaged over about 0.1 eV", "program": "VASP 6.6.1", "values": {"Sommerfeld coefficient": 8.64}, "minus_measured": {"Sommerfeld coefficient": -32.96}, "volume_above_measured_percent": -3.4, "magnetic_order": "none"}, {"method": "r²SCAN's bands alone, averaged over about 0.1 eV", "program": "our DFT code", "qualified_as": {"Sommerfeld coefficient": "in its own antiferromagnetic order"}, "values": {"Sommerfeld coefficient": 7.66}, "minus_measured": {"Sommerfeld coefficient": -33.94}, "volume_above_measured_percent": -0.8, "magnetic_order": "antiferromagnetic, undecided", "vCPU_hours": 0.86, "longest_run": "Our DFT code, r²SCAN relaxation (12 atoms, 512 k-points, spin-polarised, 9 steps): 58 s on 16 vCPUs (AMD EPYC)"}, {"method": "r²SCAN's bands alone, averaged over about 0.1 eV", "program": "VASP 6.6.1", "qualified_as": {"Sommerfeld coefficient": "in its own antiferromagnetic order"}, "values": {"Sommerfeld coefficient": 7.49}, "minus_measured": {"Sommerfeld coefficient": -34.11}, "volume_above_measured_percent": -0.8, "magnetic_order": "antiferromagnetic, undecided"}, {"method": "r²SCAN's bands alone, averaged over about 0.1 eV", "program": "ABINIT 10.8.3", "qualified_as": {"Sommerfeld coefficient": "in its own ferromagnetic order"}, "values": {"Sommerfeld coefficient": 7.0}, "minus_measured": {"Sommerfeld coefficient": -34.6}, "volume_above_measured_percent": -0.8, "magnetic_order": "ferromagnetic, undecided"}, {"method": "r²SCAN+D3's bands alone, averaged over about 0.1 eV", "program": "our DFT code", "qualified_as": {"Sommerfeld coefficient": "in its own ferromagnetic order"}, "values": {"Sommerfeld coefficient": 6.66}, "minus_measured": {"Sommerfeld coefficient": -34.94}, "volume_above_measured_percent": -2.7, "magnetic_order": "ferromagnetic, undecided", "vCPU_hours": 0.38, "longest_run": "Our DFT code, r²SCAN+D3 single point (6 atoms, 7×7×7 k-mesh, spin-polarised, light settings): 32 s on 4 vCPUs (Intel Xeon)"}, {"method": "r²SCAN+D4's bands alone, averaged over about 0.1 eV", "program": "our DFT code", "qualified_as": {"Sommerfeld coefficient": "in its own ferromagnetic order"}, "values": {"Sommerfeld coefficient": 6.73}, "minus_measured": {"Sommerfeld coefficient": -34.87}, "volume_above_measured_percent": -1.9, "magnetic_order": "ferromagnetic, undecided", "vCPU_hours": 0.68, "longest_run": "Our DFT code, r²SCAN+D4 single point (12 atoms, 512 k-points, spin-polarised): 75 s on 16 vCPUs (AMD EPYC)"}, {"method": "r²SCAN+rVV10's bands alone, averaged over about 0.1 eV", "program": "our DFT code", "qualified_as": {"Sommerfeld coefficient": "in its own ferromagnetic order"}, "values": {"Sommerfeld coefficient": 6.74}, "minus_measured": {"Sommerfeld coefficient": -34.86}, "volume_above_measured_percent": -2.4, "magnetic_order": "ferromagnetic, undecided", "vCPU_hours": 0.8, "longest_run": "Our DFT code, r²SCAN+rVV10 single point (12 atoms, 512 k-points, spin-polarised): 78 s on 16 vCPUs (AMD EPYC)"}, {"method": "SCAN's bands alone, averaged over about 0.1 eV", "program": "VASP 6.6.1", "qualified_as": {"Sommerfeld coefficient": "in its own ferromagnetic order"}, "values": {"Sommerfeld coefficient": 7.29}, "minus_measured": {"Sommerfeld coefficient": -34.31}, "volume_above_measured_percent": -2.3, "magnetic_order": "ferromagnetic, undecided"}]}, "without_a_value": [{"methods": ["HSE06 in VASP"], "why": "It gave no result. The magnetic cell is over our size limit for HSE06 in VASP, which counts its volume, electrons and k-points."}, {"methods": ["r²SCAN-L in VASP"], "why": "Our set-up doesn't run it."}, {"methods": ["OFR2 in VASP"], "why": "Our set-up doesn't run it."}]}